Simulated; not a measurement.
{"formula": "CoB", "space_group": "Pnma", "property": "cell", "units": {"volume": "Å³ per atom", "a": "Å", "b": "Å", "c": "Å"}, "notes": ["The measured volume is a single paper's, mostly at room temperature, and other papers' can differ from it by 1 or 2%.", "A calculated cell leaves out zero-point and thermal expansion, unless its method names them.", "The starting structure is a measured one from the Crystallography Open Database, with 8 atoms in the primitive cell.", "Each ground state has the lowest of a few collinear magnetic orders, which needn't be the real crystal's.", "A method without structure_from relaxed the crystal itself. Its time sums all of its runs on this crystal, with any search of magnetic orders. A method with structure_from starts from that ground state, whose runs its time leaves out, and so does one with relaxed_again_from, which then relaxes the crystal by its own method. Runs on elements and free atoms, which many crystals share, are mostly left out too. Machines differ, so like runs' times can differ severalfold. K-points are counted before symmetry."], "measured": [{"quantity": "volume", "value": 7.86, "conditions": "at an unlisted temperature", "source": "Wyckoff, Crystal Structures, volume 1, 1963; COD 9008945"}, {"quantity": "a", "value": 5.243, "conditions": "at an unlisted temperature", "source": "Wyckoff, Crystal Structures, volume 1, 1963; COD 9008945"}, {"quantity": "b", "value": 3.037, "conditions": "at an unlisted temperature", "source": "Wyckoff, Crystal Structures, volume 1, 1963; COD 9008945"}, {"quantity": "c", "value": 3.948, "conditions": "at an unlisted temperature", "source": "Wyckoff, Crystal Structures, volume 1, 1963; COD 9008945"}], "calculated": {"learned potentials": [{"method": "MACE-MPA-0 (a learned potential that was trained on PBE), at its own relaxed structure and not DFT's", "program": "UPET 0.3.1; MACE 0.3.16; ASE 3.30", "calculation": "a look by learned potentials", "values": {"volume": 7.76}, "minus_measured": {"volume": -0.1}, "vCPU_hours": 0.44, "longest_run": "The learned potentials MACE-MPA-0, PET-MAD, PET-OMat and PET-OMATPES, relaxation in each (42 atoms): 79 s on 4 vCPUs (Intel Xeon)", "time_is_shared_with": ["PET-OMATPES", "PET-OMat"]}, {"method": "PET-OMat (a learned potential that was trained on PBE), at its own relaxed structure and not DFT's", "program": "UPET 0.3.1; MACE 0.3.16; ASE 3.30", "calculation": "a look by learned potentials", "values": {"volume": 7.77}, "minus_measured": {"volume": -0.09}, "vCPU_hours": 0.44, "longest_run": "The learned potentials MACE-MPA-0, PET-MAD, PET-OMat and PET-OMATPES, relaxation in each (42 atoms): 79 s on 4 vCPUs (Intel Xeon)", "time_is_shared_with": ["PET-OMATPES", "MACE-MPA-0"]}, {"method": "PET-OMATPES (a learned potential that was trained on r²SCAN), at its own relaxed structure and not DFT's", "program": "UPET 0.3.1; MACE 0.3.16; ASE 3.30", "calculation": "a look by learned potentials", "values": {"volume": 7.56}, "minus_measured": {"volume": -0.3}, "vCPU_hours": 0.44, "longest_run": "The learned potentials MACE-MPA-0, PET-MAD, PET-OMat and PET-OMATPES, relaxation in each (42 atoms): 79 s on 4 vCPUs (Intel Xeon)", "time_is_shared_with": ["PET-OMat", "MACE-MPA-0"]}], "the local density approximation": [{"method": "LDA", "program": "our DFT code", "values": {"volume": 7.33, "a": 5.031, "b": 3.029, "c": 3.849}, "minus_measured": {"volume": -0.53, "a": -0.212, "b": -0.008, "c": -0.099}, "volume_above_measured_percent": -6.7, "magnetic_order": "none", "vCPU_hours": 0.26, "longest_run": "Our DFT code, LDA single point with band energies (8 atoms, 756 k-points, bands at 550 k-points): 13 s on 4 vCPUs (AMD EPYC)"}], "GGAs": [{"method": "AM05", "program": "VASP 6.6.1", "values": {"volume": 7.49, "a": 5.062, "b": 3.048, "c": 3.882}, "minus_measured": {"volume": -0.37, "a": -0.181, "b": 0.011, "c": -0.066}, "volume_above_measured_percent": -4.7, "magnetic_order": "none"}, {"method": "BLYP", "program": "our DFT code", "values": {"volume": 8.05, "a": 5.311, "b": 3.08, "c": 3.934}, "minus_measured": {"volume": 0.19, "a": 0.068, "b": 0.043, "c": -0.014}, "volume_above_measured_percent": 2.4, "magnetic_order": "none", "vCPU_hours": 0.2, "longest_run": "Our DFT code, BLYP relaxation (8 atoms, 600 k-points, 8 steps): 15 s on 4 vCPUs (AMD EPYC)"}, {"method": "PBE", "program": "VASP 6.6.1", "values": {"volume": 7.75, "a": 5.168, "b": 3.063, "c": 3.916}, "minus_measured": {"volume": -0.11, "a": -0.075, "b": 0.026, "c": -0.032}, "volume_above_measured_percent": -1.4, "magnetic_order": "none"}, {"method": "PBE", "program": "our DFT code", "values": {"volume": 7.74, "a": 5.162, "b": 3.063, "c": 3.915}, "minus_measured": {"volume": -0.12, "a": -0.081, "b": 0.026, "c": -0.033}, "volume_above_measured_percent": -1.5, "magnetic_order": "none", "vCPU_hours": 0.24, "longest_run": "Our DFT code, PBE relaxation (8 atoms, 600 k-points, 10 steps): 16 s on 4 vCPUs (AMD EPYC)"}, {"method": "PBEsol", "program": "our DFT code", "values": {"volume": 7.52, "a": 5.079, "b": 3.05, "c": 3.882}, "minus_measured": {"volume": -0.34, "a": -0.164, "b": 0.013, "c": -0.066}, "volume_above_measured_percent": -4.3, "magnetic_order": "none", "vCPU_hours": 0.24, "longest_run": "Our DFT code, PBEsol relaxation (8 atoms, 600 k-points, 10 steps): 16 s on 4 vCPUs (AMD EPYC)"}, {"method": "PBEsol", "program": "VASP 6.6.1", "values": {"volume": 7.53, "a": 5.082, "b": 3.051, "c": 3.885}, "minus_measured": {"volume": -0.33, "a": -0.161, "b": 0.014, "c": -0.063}, "volume_above_measured_percent": -4.2, "magnetic_order": "none"}, {"method": "revPBE", "program": "our DFT code", "values": {"volume": 7.85, "a": 5.192, "b": 3.074, "c": 3.933}, "minus_measured": {"volume": -0.01, "a": -0.051, "b": 0.037, "c": -0.015}, "volume_above_measured_percent": -0.1, "magnetic_order": "none", "vCPU_hours": 0.19, "longest_run": "Our DFT code, revPBE relaxation (8 atoms, 600 k-points, 7 steps): 15 s on 4 vCPUs (AMD EPYC)"}, {"method": "RPBE", "program": "our DFT code", "values": {"volume": 7.89, "a": 5.204, "b": 3.078, "c": 3.94}, "minus_measured": {"volume": 0.03, "a": -0.039, "b": 0.041, "c": -0.008}, "volume_above_measured_percent": 0.4, "magnetic_order": "none", "vCPU_hours": 0.2, "longest_run": "Our DFT code, RPBE single point (16 atoms, 240 k-points, spin-polarised, light settings): 15 s on 4 vCPUs (AMD EPYC)"}], "GGAs with dispersion forces": [{"method": "BEEF-vdW", "program": "VASP 6.6.1", "values": {"volume": 7.81, "a": 5.191, "b": 3.059, "c": 3.932}, "minus_measured": {"volume": -0.05, "a": -0.052, "b": 0.022, "c": -0.016}, "volume_above_measured_percent": -0.7, "magnetic_order": "none"}, {"method": "optB86b-vdW", "program": "VASP 6.6.1", "values": {"volume": 7.67, "a": 5.141, "b": 3.06, "c": 3.901}, "minus_measured": {"volume": -0.19, "a": -0.102, "b": 0.023, "c": -0.047}, "volume_above_measured_percent": -2.4, "magnetic_order": "none"}, {"method": "optB88-vdW", "program": "VASP 6.6.1", "values": {"volume": 7.78, "a": 5.199, "b": 3.062, "c": 3.908}, "minus_measured": {"volume": -0.08, "a": -0.044, "b": 0.025, "c": -0.04}, "volume_above_measured_percent": -1.0, "magnetic_order": "none"}, {"method": "PBE+D3", "program": "our DFT code", "values": {"volume": 7.54, "a": 5.106, "b": 3.04, "c": 3.888}, "minus_measured": {"volume": -0.32, "a": -0.137, "b": 0.003, "c": -0.06}, "volume_above_measured_percent": -4.0, "magnetic_order": "none", "vCPU_hours": 0.24, "longest_run": "Our DFT code, PBE+D3 relaxation (8 atoms, 600 k-points, 11 steps): 15 s on 4 vCPUs (AMD EPYC)"}, {"method": "rev-vdW-DF2", "program": "VASP 6.6.1", "values": {"volume": 7.67, "a": 5.144, "b": 3.059, "c": 3.901}, "minus_measured": {"volume": -0.19, "a": -0.099, "b": 0.022, "c": -0.047}, "volume_above_measured_percent": -2.4, "magnetic_order": "none"}, {"method": "revPBE+D3", "program": "our DFT code", "values": {"volume": 7.46, "a": 5.079, "b": 3.029, "c": 3.878}, "minus_measured": {"volume": -0.4, "a": -0.164, "b": -0.008, "c": -0.07}, "volume_above_measured_percent": -5.1, "magnetic_order": "none", "vCPU_hours": 0.25, "longest_run": "Our DFT code, revPBE+D3 relaxation (8 atoms, 600 k-points, 10 steps): 17 s on 4 vCPUs (AMD EPYC)"}, {"method": "rVV10", "program": "VASP 6.6.1", "values": {"volume": 7.83, "a": 5.202, "b": 3.064, "c": 3.931}, "minus_measured": {"volume": -0.03, "a": -0.041, "b": 0.027, "c": -0.017}, "volume_above_measured_percent": -0.3, "magnetic_order": "none"}, {"method": "vdW-DF-cx", "program": "VASP 6.6.1", "values": {"volume": 7.61, "a": 5.109, "b": 3.06, "c": 3.896}, "minus_measured": {"volume": -0.25, "a": -0.134, "b": 0.023, "c": -0.052}, "volume_above_measured_percent": -3.1, "magnetic_order": "none"}, {"method": "vdW-DF2", "program": "VASP 6.6.1", "values": {"volume": 8.16, "a": 5.352, "b": 3.08, "c": 3.959}, "minus_measured": {"volume": 0.3, "a": 0.109, "b": 0.043, "c": 0.011}, "volume_above_measured_percent": 3.8, "magnetic_order": "none"}, {"method": "vdW-DF3-opt2", "program": "VASP 6.6.1", "values": {"volume": 7.65, "a": 5.137, "b": 3.057, "c": 3.898}, "minus_measured": {"volume": -0.21, "a": -0.106, "b": 0.02, "c": -0.05}, "volume_above_measured_percent": -2.7, "magnetic_order": "none"}], "meta-GGAs": [{"method": "LAK", "program": "VASP 6.6.1", "values": {"volume": 7.93, "a": 5.27, "b": 3.041, "c": 3.957}, "minus_measured": {"volume": 0.07, "a": 0.027, "b": 0.004, "c": 0.009}, "volume_above_measured_percent": 0.9, "magnetic_order": "antiferromagnetic"}, {"method": "MS2", "program": "VASP 6.6.1", "notes": ["In our tests on magnetic metals, MS2's runs in VASP on one structure settled in states up to 0.17 eV per atom apart."], "values": {"volume": 7.61, "a": 5.181, "b": 3.025, "c": 3.887}, "minus_measured": {"volume": -0.25, "a": -0.062, "b": -0.012, "c": -0.061}, "volume_above_measured_percent": -3.1, "magnetic_order": "antiferromagnetic"}, {"method": "revTPSS", "program": "VASP 6.6.1", "values": {"volume": 7.51, "a": 5.083, "b": 3.042, "c": 3.885}, "minus_measured": {"volume": -0.35, "a": -0.16, "b": 0.005, "c": -0.063}, "volume_above_measured_percent": -4.4, "magnetic_order": "none"}, {"method": "r²SCAN", "program": "our DFT code", "values": {"volume": 7.55, "a": 5.114, "b": 3.044, "c": 3.881}, "minus_measured": {"volume": -0.31, "a": -0.129, "b": 0.007, "c": -0.067}, "volume_above_measured_percent": -3.9, "magnetic_order": "none", "vCPU_hours": 0.35, "longest_run": "Our DFT code, r²SCAN single point (8 atoms, 504 k-points, spin-polarised, light settings): 17 s on 4 vCPUs (AMD EPYC)"}, {"method": "r²SCAN", "program": "VASP 6.6.1", "values": {"volume": 7.56, "a": 5.115, "b": 3.044, "c": 3.882}, "minus_measured": {"volume": -0.3, "a": -0.128, "b": 0.007, "c": -0.066}, "volume_above_measured_percent": -3.9, "magnetic_order": "none"}, {"method": "r²SCAN", "program": "ABINIT 10.8.3", "values": {"volume": 7.58, "a": 5.122, "b": 3.046, "c": 3.887}, "minus_measured": {"volume": -0.28, "a": -0.121, "b": 0.009, "c": -0.061}, "volume_above_measured_percent": -3.5, "magnetic_order": "none"}, {"method": "r²SCAN+D3", "program": "our DFT code", "values": {"volume": 7.47, "a": 5.089, "b": 3.034, "c": 3.869}, "minus_measured": {"volume": -0.39, "a": -0.154, "b": -0.003, "c": -0.079}, "volume_above_measured_percent": -5.0, "magnetic_order": "none", "vCPU_hours": 0.35, "longest_run": "Our DFT code, r²SCAN+D3 single point (8 atoms, 540 k-points, spin-polarised, light settings): 15 s on 4 vCPUs (AMD EPYC)"}, {"method": "r²SCAN+D4", "program": "our DFT code", "values": {"volume": 7.49, "a": 5.095, "b": 3.036, "c": 3.871}, "minus_measured": {"volume": -0.37, "a": -0.148, "b": -0.001, "c": -0.077}, "volume_above_measured_percent": -4.7, "magnetic_order": "none", "vCPU_hours": 0.43, "longest_run": "Our DFT code, r²SCAN+D4 single point (8 atoms, 540 k-points, spin-polarised, light settings): 18 s on 4 vCPUs (AMD EPYC)"}, {"method": "r²SCAN+rVV10", "program": "our DFT code", "values": {"volume": 7.51, "a": 5.1, "b": 3.041, "c": 3.876}, "minus_measured": {"volume": -0.35, "a": -0.143, "b": 0.004, "c": -0.072}, "volume_above_measured_percent": -4.4, "magnetic_order": "none", "vCPU_hours": 0.39, "longest_run": "Our DFT code, r²SCAN+rVV10 single point (8 atoms, 540 k-points, spin-polarised, light settings): 18 s on 4 vCPUs (AMD EPYC)"}, {"method": "r²SCAN-L", "program": "VASP 6.6.1", "values": {"volume": 7.69, "a": 5.176, "b": 3.051, "c": 3.898}, "minus_measured": {"volume": -0.17, "a": -0.067, "b": 0.014, "c": -0.05}, "volume_above_measured_percent": -2.1, "magnetic_order": "none"}], "hybrid functionals": [{"method": "B3LYP", "program": "our DFT code", "values": {"volume": 7.68, "a": 5.157, "b": 3.066, "c": 3.885}, "minus_measured": {"volume": -0.18, "a": -0.086, "b": 0.029, "c": -0.063}, "volume_above_measured_percent": -2.3, "magnetic_order": "none", "vCPU_hours": 1.4, "longest_run": "Our DFT code, B3LYP single point (8 atoms, 250 k-points, spin-polarised): 93 s on 16 vCPUs (AMD EPYC)"}, {"method": "HSE06", "program": "our DFT code", "values": {"volume": 7.42, "a": 5.049, "b": 3.049, "c": 3.854}, "minus_measured": {"volume": -0.44, "a": -0.194, "b": 0.012, "c": -0.094}, "volume_above_measured_percent": -5.6, "magnetic_order": "none", "vCPU_hours": 2.8, "longest_run": "Our DFT code, HSE06 single point with band energies (8 atoms, 324 k-points, bands at 9 k-points): 1.9 min on 16 vCPUs (Intel Xeon)"}, {"method": "HSE06+D3", "program": "our DFT code", "values": {"volume": 7.21, "a": 4.991, "b": 3.023, "c": 3.824}, "minus_measured": {"volume": -0.65, "a": -0.252, "b": -0.014, "c": -0.124}, "volume_above_measured_percent": -8.2, "magnetic_order": "none", "vCPU_hours": 4.0, "longest_run": "Our DFT code, HSE06+D3 relaxation (8 atoms, 250 k-points, 8 steps): 5.7 min on 16 vCPUs (AMD EPYC)"}, {"method": "HSEsol", "program": "our DFT code", "values": {"volume": 7.28, "a": 4.999, "b": 3.04, "c": 3.832}, "minus_measured": {"volume": -0.58, "a": -0.244, "b": 0.003, "c": -0.116}, "volume_above_measured_percent": -7.4, "magnetic_order": "none", "vCPU_hours": 2.2, "longest_run": "Our DFT code, HSEsol relaxation (8 atoms, 250 k-points, 8 steps): 2.4 min on 16 vCPUs (AMD EPYC)"}, {"method": "PBE0", "program": "our DFT code", "values": {"volume": 7.41, "a": 5.041, "b": 3.051, "c": 3.854}, "minus_measured": {"volume": -0.45, "a": -0.202, "b": 0.014, "c": -0.094}, "volume_above_measured_percent": -5.7, "magnetic_order": "none", "vCPU_hours": 1.3, "longest_run": "Our DFT code, PBE0 single point, with its SCF unconverged (8 atoms, 250 k-points, spin-polarised): 59 s on 16 vCPUs (AMD EPYC)"}, {"method": "r²SCAN0", "program": "our DFT code", "values": {"volume": 7.72, "a": 5.123, "b": 3.091, "c": 3.899}, "minus_measured": {"volume": -0.14, "a": -0.12, "b": 0.054, "c": -0.049}, "volume_above_measured_percent": -1.8, "magnetic_order": "ferromagnetic", "vCPU_hours": 9.8, "longest_run": "Our DFT code, r²SCAN0 relaxation (8 atoms, 250 k-points, spin-polarised, 11 steps): 18 min on 16 vCPUs (AMD EPYC)"}, {"method": "r²SCANh", "program": "our DFT code", "values": {"volume": 7.44, "a": 5.062, "b": 3.045, "c": 3.863}, "minus_measured": {"volume": -0.42, "a": -0.181, "b": 0.008, "c": -0.085}, "volume_above_measured_percent": -5.3, "magnetic_order": "none", "vCPU_hours": 2.9, "longest_run": "Our DFT code, r²SCANh single point (8 atoms, 250 k-points, spin-polarised): 5.5 min on 16 vCPUs (AMD EPYC)"}]}, "without_a_value": [{"methods": ["SCAN in VASP"], "why": "Our set-up doesn't run it."}, {"methods": ["PBE+U in our DFT code"], "why": "Our set-up doesn't run it: PBE+U's Hubbard U and elements' energies were fitted to oxides, and don't hold in an alloy."}, {"methods": ["OFR2 in VASP"], "why": "Our set-up doesn't run it."}]}